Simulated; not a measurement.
{"formula": "Sc2Co", "space_group": "I4/mcm", "property": "cell", "units": {"volume": "Å³ per atom", "a": "Å", "c": "Å"}, "notes": ["The measured volume is a single paper's, mostly at room temperature, and other papers' can differ from it by 1 or 2%.", "A calculated cell leaves out zero-point and thermal expansion, unless its method names them.", "The starting structure is a measured one from the Crystallography Open Database, with 6 atoms in the primitive cell.", "Each ground state has the lowest of a few collinear magnetic orders, which needn't be the real crystal's.", "A method without structure_from relaxed the crystal itself. Its time sums all of its runs on this crystal, with any search of magnetic orders. A method with structure_from starts from that ground state, whose runs its time leaves out, and so does one with relaxed_again_from, which then relaxes the crystal by its own method. Runs on elements and free atoms, which many crystals share, are mostly left out too. Machines differ, so like runs' times can differ severalfold. K-points are counted before symmetry."], "measured": [{"quantity": "volume", "value": 19.04, "conditions": "at an unlisted temperature", "source": "Havinga et al., Journal of the Less-Common Metals 27, 169, 1972; COD 1524513"}, {"quantity": "a", "value": 6.377, "conditions": "at an unlisted temperature", "source": "Havinga et al., Journal of the Less-Common Metals 27, 169, 1972; COD 1524513"}, {"quantity": "c", "value": 5.618, "conditions": "at an unlisted temperature", "source": "Havinga et al., Journal of the Less-Common Metals 27, 169, 1972; COD 1524513"}], "calculated": {"learned potentials": [{"method": "MACE-MPA-0 (a learned potential that was trained on PBE), at its own relaxed structure and not DFT's", "program": "UPET 0.3.1; MACE 0.3.16; ASE 3.30", "calculation": "a look by learned potentials", "values": {"volume": 18.18}, "minus_measured": {"volume": -0.86}, "vCPU_hours": 0.49, "longest_run": "The learned potentials MACE-MPA-0, PET-MAD, PET-OMat and PET-OMATPES, relaxation in each (32 atoms): 44 s on 4 vCPUs (AMD EPYC)", "time_is_shared_with": ["PET-OMATPES", "PET-OMat"]}, {"method": "PET-OMat (a learned potential that was trained on PBE), at its own relaxed structure and not DFT's", "program": "UPET 0.3.1; MACE 0.3.16; ASE 3.30", "calculation": "a look by learned potentials", "values": {"volume": 18.71}, "minus_measured": {"volume": -0.33}, "vCPU_hours": 0.49, "longest_run": "The learned potentials MACE-MPA-0, PET-MAD, PET-OMat and PET-OMATPES, relaxation in each (32 atoms): 44 s on 4 vCPUs (AMD EPYC)", "time_is_shared_with": ["PET-OMATPES", "MACE-MPA-0"]}, {"method": "PET-OMATPES (a learned potential that was trained on r²SCAN), at its own relaxed structure and not DFT's", "program": "UPET 0.3.1; MACE 0.3.16; ASE 3.30", "calculation": "a look by learned potentials", "values": {"volume": 18.33}, "minus_measured": {"volume": -0.71}, "vCPU_hours": 0.49, "longest_run": "The learned potentials MACE-MPA-0, PET-MAD, PET-OMat and PET-OMATPES, relaxation in each (32 atoms): 44 s on 4 vCPUs (AMD EPYC)", "time_is_shared_with": ["PET-OMat", "MACE-MPA-0"]}], "the local density approximation": [{"method": "LDA", "program": "our DFT code", "values": {"volume": 17.12, "a": 6.119, "c": 5.488}, "minus_measured": {"volume": -1.92, "a": -0.258, "c": -0.13}, "volume_above_measured_percent": -10.1, "magnetic_order": "none", "vCPU_hours": 0.31, "longest_run": "Our DFT code, LDA single point (12 atoms, 180 k-points, spin-polarised, light settings): 34 s on 4 vCPUs (Intel Xeon)"}], "GGAs": [{"method": "AM05", "program": "VASP 6.6.1", "values": {"volume": 17.9, "a": 6.222, "c": 5.547}, "minus_measured": {"volume": -1.14, "a": -0.155, "c": -0.071}, "volume_above_measured_percent": -6.0, "magnetic_order": "none"}, {"method": "BLYP", "program": "our DFT code", "values": {"volume": 19.12, "a": 6.321, "c": 5.744}, "minus_measured": {"volume": 0.08, "a": -0.056, "c": 0.126}, "volume_above_measured_percent": 0.4, "magnetic_order": "none", "vCPU_hours": 0.34, "longest_run": "Our DFT code, BLYP single point (12 atoms, 128 k-points, spin-polarised, light settings): 32 s on 4 vCPUs (Intel Xeon)"}, {"method": "PBE", "program": "VASP 6.6.1", "values": {"volume": 18.63, "a": 6.299, "c": 5.636}, "minus_measured": {"volume": -0.41, "a": -0.078, "c": 0.018}, "volume_above_measured_percent": -2.1, "magnetic_order": "none"}, {"method": "PBE", "program": "our DFT code", "values": {"volume": 18.63, "a": 6.299, "c": 5.634}, "minus_measured": {"volume": -0.41, "a": -0.078, "c": 0.016}, "volume_above_measured_percent": -2.2, "magnetic_order": "none", "vCPU_hours": 0.34, "longest_run": "Our DFT code, PBE single point (12 atoms, 144 k-points, spin-polarised, light settings): 35 s on 4 vCPUs (Intel Xeon)"}, {"method": "PBEsol", "program": "our DFT code", "values": {"volume": 17.85, "a": 6.212, "c": 5.55}, "minus_measured": {"volume": -1.19, "a": -0.165, "c": -0.068}, "volume_above_measured_percent": -6.3, "magnetic_order": "none", "vCPU_hours": 0.35, "longest_run": "Our DFT code, PBEsol single point (12 atoms, 144 k-points, spin-polarised, light settings): 35 s on 4 vCPUs (Intel Xeon)"}, {"method": "PBEsol", "program": "VASP 6.6.1", "values": {"volume": 17.86, "a": 6.214, "c": 5.55}, "minus_measured": {"volume": -1.18, "a": -0.163, "c": -0.068}, "volume_above_measured_percent": -6.2, "magnetic_order": "none"}, {"method": "revPBE", "program": "our DFT code", "values": {"volume": 19.08, "a": 6.352, "c": 5.676}, "minus_measured": {"volume": 0.04, "a": -0.025, "c": 0.058}, "volume_above_measured_percent": 0.2, "magnetic_order": "none", "vCPU_hours": 0.34, "longest_run": "Our DFT code, revPBE single point (12 atoms, 128 k-points, spin-polarised, light settings): 28 s on 4 vCPUs (Intel Xeon)"}, {"method": "RPBE", "program": "our DFT code", "values": {"volume": 19.25, "a": 6.371, "c": 5.692}, "minus_measured": {"volume": 0.21, "a": -0.006, "c": 0.074}, "volume_above_measured_percent": 1.1, "magnetic_order": "none", "vCPU_hours": 0.32, "longest_run": "Our DFT code, RPBE single point (12 atoms, 128 k-points, spin-polarised, light settings): 30 s on 4 vCPUs (Intel Xeon)"}], "GGAs with dispersion forces": [{"method": "BEEF-vdW", "program": "VASP 6.6.1", "values": {"volume": 18.66, "a": 6.303, "c": 5.637}, "minus_measured": {"volume": -0.38, "a": -0.074, "c": 0.019}, "volume_above_measured_percent": -2.0, "magnetic_order": "none"}, {"method": "optB86b-vdW", "program": "VASP 6.6.1", "values": {"volume": 18.08, "a": 6.233, "c": 5.584}, "minus_measured": {"volume": -0.96, "a": -0.144, "c": -0.034}, "volume_above_measured_percent": -5.0, "magnetic_order": "none"}, {"method": "optB88-vdW", "program": "VASP 6.6.1", "values": {"volume": 18.25, "a": 6.241, "c": 5.622}, "minus_measured": {"volume": -0.79, "a": -0.136, "c": 0.004}, "volume_above_measured_percent": -4.2, "magnetic_order": "none"}, {"method": "PBE+D3", "program": "our DFT code", "values": {"volume": 17.84, "a": 6.213, "c": 5.546}, "minus_measured": {"volume": -1.2, "a": -0.164, "c": -0.072}, "volume_above_measured_percent": -6.3, "magnetic_order": "none", "vCPU_hours": 0.34, "longest_run": "Our DFT code, PBE+D3 single point (12 atoms, 144 k-points, spin-polarised, light settings): 33 s on 4 vCPUs (Intel Xeon)"}, {"method": "rev-vdW-DF2", "program": "VASP 6.6.1", "values": {"volume": 18.14, "a": 6.234, "c": 5.601}, "minus_measured": {"volume": -0.9, "a": -0.143, "c": -0.017}, "volume_above_measured_percent": -4.7, "magnetic_order": "none"}, {"method": "revPBE+D3", "program": "our DFT code", "values": {"volume": 17.59, "a": 6.189, "c": 5.511}, "minus_measured": {"volume": -1.45, "a": -0.188, "c": -0.107}, "volume_above_measured_percent": -7.6, "magnetic_order": "none", "vCPU_hours": 0.35, "longest_run": "Our DFT code, revPBE+D3 single point (12 atoms, 144 k-points, spin-polarised, light settings): 31 s on 4 vCPUs (Intel Xeon)"}, {"method": "rVV10", "program": "VASP 6.6.1", "values": {"volume": 18.62, "a": 6.298, "c": 5.633}, "minus_measured": {"volume": -0.42, "a": -0.079, "c": 0.015}, "volume_above_measured_percent": -2.2, "magnetic_order": "none"}, {"method": "vdW-DF-cx", "program": "VASP 6.6.1", "values": {"volume": 17.91, "a": 6.217, "c": 5.561}, "minus_measured": {"volume": -1.13, "a": -0.16, "c": -0.057}, "volume_above_measured_percent": -5.9, "magnetic_order": "none"}, {"method": "vdW-DF2", "program": "VASP 6.6.1", "values": {"volume": 19.32, "a": 6.344, "c": 5.76}, "minus_measured": {"volume": 0.28, "a": -0.033, "c": 0.142}, "volume_above_measured_percent": 1.5, "magnetic_order": "none"}, {"method": "vdW-DF3-opt2", "program": "VASP 6.6.1", "values": {"volume": 18.04, "a": 6.223, "c": 5.592}, "minus_measured": {"volume": -1.0, "a": -0.154, "c": -0.026}, "volume_above_measured_percent": -5.2, "magnetic_order": "none"}], "meta-GGAs": [{"method": "LAK", "program": "VASP 6.6.1", "values": {"volume": 20.1, "a": 6.502, "c": 5.706}, "minus_measured": {"volume": 1.06, "a": 0.125, "c": 0.088}, "volume_above_measured_percent": 5.6, "magnetic_order": "antiferromagnetic"}, {"method": "revTPSS", "program": "VASP 6.6.1", "values": {"volume": 18.08, "a": 6.245, "c": 5.564}, "minus_measured": {"volume": -0.96, "a": -0.132, "c": -0.054}, "volume_above_measured_percent": -5.0, "magnetic_order": "none"}, {"method": "r²SCAN", "program": "our DFT code", "values": {"volume": 18.74, "a": 6.325, "c": 5.623}, "minus_measured": {"volume": -0.3, "a": -0.052, "c": 0.005}, "volume_above_measured_percent": -1.6, "magnetic_order": "antiferromagnetic", "vCPU_hours": 0.76, "H100_GPU_hours": 0.002, "longest_run": "Our DFT code, r²SCAN single point (6 atoms, 7×7×7 k-mesh, spin-polarised, light settings): 74 s on 4 vCPUs (AMD EPYC 7R43)"}, {"method": "r²SCAN", "program": "VASP 6.6.1", "values": {"volume": 18.77, "a": 6.333, "c": 5.617}, "minus_measured": {"volume": -0.27, "a": -0.044, "c": -0.001}, "volume_above_measured_percent": -1.4, "magnetic_order": "antiferromagnetic"}, {"method": "r²SCAN+D3", "program": "our DFT code", "values": {"volume": 18.33, "a": 6.277, "c": 5.582}, "minus_measured": {"volume": -0.71, "a": -0.1, "c": -0.036}, "volume_above_measured_percent": -3.7, "magnetic_order": "antiferromagnetic", "vCPU_hours": 1.3, "longest_run": "Our DFT code, r²SCAN+D3 single point (12 atoms, 144 k-points, spin-polarised, light settings): 65 s on 4 vCPUs (Intel Xeon)"}, {"method": "r²SCAN+D4", "program": "our DFT code", "values": {"volume": 18.54, "a": 6.302, "c": 5.603}, "minus_measured": {"volume": -0.5, "a": -0.075, "c": -0.015}, "volume_above_measured_percent": -2.6, "magnetic_order": "antiferromagnetic", "vCPU_hours": 1.1, "longest_run": "Our DFT code, r²SCAN+D4 single point (12 atoms, 144 k-points, spin-polarised, light settings): 75 s on 4 vCPUs (Intel Xeon)"}, {"method": "r²SCAN+rVV10", "program": "our DFT code", "values": {"volume": 18.53, "a": 6.302, "c": 5.601}, "minus_measured": {"volume": -0.51, "a": -0.075, "c": -0.017}, "volume_above_measured_percent": -2.7, "magnetic_order": "antiferromagnetic", "vCPU_hours": 1.1, "longest_run": "Our DFT code, r²SCAN+rVV10 single point (6 atoms, 768 k-points, spin-polarised): 46 s on 4 vCPUs (Intel Xeon)"}], "hybrid functionals": [{"method": "B3LYP", "program": "our DFT code", "values": {"volume": 19.51, "a": 6.362, "c": 5.786}, "minus_measured": {"volume": 0.47, "a": -0.015, "c": 0.168}, "volume_above_measured_percent": 2.5, "magnetic_order": "antiferromagnetic", "vCPU_hours": 16, "H100_GPU_hours": 0.002, "longest_run": "Our DFT code, B3LYP relaxation (12 atoms, 54 k-points, spin-polarised, 6 steps): 18 min on 16 vCPUs (Intel Xeon)"}, {"method": "HSE06", "program": "our DFT code", "values": {"volume": 20.24, "a": 6.385, "c": 5.959}, "minus_measured": {"volume": 1.2, "a": 0.008, "c": 0.341}, "volume_above_measured_percent": 6.3, "magnetic_order": "ferrimagnetic", "vCPU_hours": 16, "H100_GPU_hours": 0.002, "longest_run": "Our DFT code, HSE06 relaxation (12 atoms, 54 k-points, spin-polarised, 7 steps): 22 min on 16 vCPUs (Intel Xeon)"}, {"method": "HSE06+D3", "program": "our DFT code", "values": {"volume": 18.49, "a": 6.273, "c": 5.639}, "minus_measured": {"volume": -0.55, "a": -0.104, "c": 0.021}, "volume_above_measured_percent": -2.9, "magnetic_order": "antiferromagnetic", "vCPU_hours": 13, "longest_run": "Our DFT code, HSE06+D3 relaxation (12 atoms, 54 k-points, spin-polarised, 5 steps): 17 min on 16 vCPUs (Intel Xeon)"}, {"method": "HSEsol", "program": "our DFT code", "values": {"volume": 18.9, "a": 6.312, "c": 5.692}, "minus_measured": {"volume": -0.14, "a": -0.065, "c": 0.074}, "volume_above_measured_percent": -0.7, "magnetic_order": "antiferromagnetic", "vCPU_hours": 18, "H100_GPU_hours": 0.002, "longest_run": "Our DFT code, HSEsol relaxation (12 atoms, 54 k-points, spin-polarised, 6 steps): 30 min on 16 vCPUs (Intel Xeon)"}, {"method": "PBE0", "program": "our DFT code", "values": {"volume": 19.64, "a": 6.405, "c": 5.745}, "minus_measured": {"volume": 0.6, "a": 0.028, "c": 0.127}, "volume_above_measured_percent": 3.1, "magnetic_order": "ferrimagnetic", "vCPU_hours": 18, "H100_GPU_hours": 0.002, "longest_run": "Our DFT code, PBE0 relaxation (12 atoms, 54 k-points, spin-polarised, 6 steps): 24 min on 16 vCPUs (Intel Xeon)"}, {"method": "r²SCAN0", "program": "our DFT code", "values": {"volume": 20.48, "a": 6.429, "c": 5.944}, "minus_measured": {"volume": 1.44, "a": 0.052, "c": 0.326}, "volume_above_measured_percent": 7.5, "magnetic_order": "ferrimagnetic", "vCPU_hours": 10, "H100_GPU_hours": 0.002, "longest_run": "Our DFT code, r²SCAN0 relaxation (12 atoms, 54 k-points, spin-polarised, 6 steps): 15 min on 16 vCPUs (AMD EPYC)"}, {"method": "r²SCANh", "program": "our DFT code", "values": {"volume": 19.36, "a": 6.406, "c": 5.661}, "minus_measured": {"volume": 0.32, "a": 0.029, "c": 0.043}, "volume_above_measured_percent": 1.7, "magnetic_order": "antiferromagnetic", "vCPU_hours": 6.6, "H100_GPU_hours": 0.002, "longest_run": "Our DFT code, r²SCANh relaxation (12 atoms, 54 k-points, spin-polarised, 7 steps): 13 min on 16 vCPUs (Intel Xeon)"}]}, "without_a_value": [{"methods": ["PBE+U in our DFT code"], "why": "Our set-up doesn't run it: PBE+U's Hubbard U and elements' energies were fitted to oxides, and don't hold in an alloy."}, {"methods": ["SCAN in VASP"], "why": "Our set-up doesn't run it."}, {"methods": ["MS2 in VASP"], "why": "It gave no result. The electrons settled in another state when the bands were calculated."}, {"methods": ["r²SCAN-L in VASP"], "why": "Our set-up doesn't run it."}, {"methods": ["OFR2 in VASP"], "why": "Our set-up doesn't run it."}]}